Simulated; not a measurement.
{"formula": "LiYF4", "space_group": "I4_1/a", "property": "cell", "units": {"volume": "Å³ per atom", "a": "Å", "c": "Å"}, "notes": ["The measured volume is a single paper's, mostly at room temperature, and other papers' can differ from it by 1 or 2%.", "A calculated cell leaves out zero-point and thermal expansion, unless its method names them.", "The starting structure is a measured one from the Crystallography Open Database, with 12 atoms in the primitive cell.", "A method without structure_from relaxed the crystal itself. Its time sums all of its runs on this crystal, with any search of magnetic orders. A method with structure_from starts from that ground state, whose runs its time leaves out, and so does one with relaxed_again_from, which then relaxes the crystal by its own method. Runs on elements and free atoms, which many crystals share, are mostly left out too. Machines differ, so like runs' times can differ severalfold. K-points are counted before symmetry."], "measured": [{"quantity": "volume", "value": 11.94, "conditions": "at an unlisted temperature", "source": "Garcia and Ryan, Acta Crystallographica C, 1993; COD 2001129"}, {"quantity": "a", "value": 5.164, "conditions": "at an unlisted temperature", "source": "Garcia and Ryan, Acta Crystallographica C, 1993; COD 2001129"}, {"quantity": "c", "value": 10.741, "conditions": "at an unlisted temperature", "source": "Garcia and Ryan, Acta Crystallographica C, 1993; COD 2001129"}], "calculated": {"the local density approximation": [{"method": "LDA", "program": "our DFT code", "values": {"volume": 11.26, "a": 5.063, "c": 10.541}, "minus_measured": {"volume": -0.68, "a": -0.101, "c": -0.2}, "volume_above_measured_percent": -5.7, "vCPU_hours": 0.029, "longest_run": "Our DFT code, LDA relaxation (12 atoms, 75 k-points, 5 steps): 9 s on 4 vCPUs (AMD EPYC)"}], "GGAs": [{"method": "BLYP", "program": "our DFT code", "values": {"volume": 12.58, "a": 5.26, "c": 10.912}, "minus_measured": {"volume": 0.64, "a": 0.096, "c": 0.171}, "volume_above_measured_percent": 5.4, "vCPU_hours": 0.037, "longest_run": "Our DFT code, BLYP relaxation (12 atoms, 75 k-points, 7 steps): 17 s on 4 vCPUs (AMD EPYC)"}, {"method": "PBE", "program": "VASP 6.6.1", "values": {"volume": 12.34, "a": 5.232, "c": 10.822}, "minus_measured": {"volume": 0.4, "a": 0.068, "c": 0.081}, "volume_above_measured_percent": 3.4}, {"method": "PBE", "program": "our DFT code", "values": {"volume": 12.34, "a": 5.231, "c": 10.822}, "minus_measured": {"volume": 0.4, "a": 0.067, "c": 0.081}, "volume_above_measured_percent": 3.4, "vCPU_hours": 0.042, "longest_run": "Our DFT code, PBE relaxation (12 atoms, 75 k-points, 6 steps): 12 s on 4 vCPUs (Intel Xeon)"}, {"method": "PBEsol", "program": "our DFT code", "values": {"volume": 11.84, "a": 5.162, "c": 10.668}, "minus_measured": {"volume": -0.1, "a": -0.002, "c": -0.073}, "volume_above_measured_percent": -0.8, "vCPU_hours": 0.03, "longest_run": "Our DFT code, PBEsol relaxation (12 atoms, 75 k-points, 6 steps): 11 s on 4 vCPUs (AMD EPYC)"}, {"method": "PBEsol", "program": "VASP 6.6.1", "values": {"volume": 11.85, "a": 5.163, "c": 10.673}, "minus_measured": {"volume": -0.09, "a": -0.001, "c": -0.068}, "volume_above_measured_percent": -0.7}, {"method": "revPBE", "program": "our DFT code", "values": {"volume": 12.81, "a": 5.303, "c": 10.934}, "minus_measured": {"volume": 0.87, "a": 0.139, "c": 0.193}, "volume_above_measured_percent": 7.3, "vCPU_hours": 0.039, "longest_run": "Our DFT code, revPBE relaxation (12 atoms, 75 k-points, 7 steps): 15 s on 4 vCPUs (AMD EPYC)"}, {"method": "RPBE", "program": "our DFT code", "values": {"volume": 12.93, "a": 5.316, "c": 10.978}, "minus_measured": {"volume": 0.99, "a": 0.152, "c": 0.237}, "volume_above_measured_percent": 8.3, "vCPU_hours": 0.037, "longest_run": "Our DFT code, RPBE relaxation (12 atoms, 75 k-points, 8 steps): 15 s on 4 vCPUs (AMD EPYC)"}], "GGAs with dispersion forces": [{"method": "BEEF-vdW", "program": "VASP 6.6.1", "values": {"volume": 12.56, "a": 5.252, "c": 10.926}, "minus_measured": {"volume": 0.62, "a": 0.088, "c": 0.185}, "volume_above_measured_percent": 5.2}, {"method": "optB86b-vdW", "program": "VASP 6.6.1", "values": {"volume": 12.02, "a": 5.178, "c": 10.756}, "minus_measured": {"volume": 0.08, "a": 0.014, "c": 0.015}, "volume_above_measured_percent": 0.7}, {"method": "PBE+D3", "program": "our DFT code", "values": {"volume": 12.05, "a": 5.183, "c": 10.768}, "minus_measured": {"volume": 0.11, "a": 0.019, "c": 0.027}, "volume_above_measured_percent": 1.0, "vCPU_hours": 0.039, "longest_run": "Our DFT code, PBE+D3 relaxation (12 atoms, 75 k-points, 5 steps): 10 s on 4 vCPUs (Intel Xeon)"}, {"method": "rev-vdW-DF2", "program": "VASP 6.6.1", "values": {"volume": 12.06, "a": 5.185, "c": 10.765}, "minus_measured": {"volume": 0.12, "a": 0.021, "c": 0.024}, "volume_above_measured_percent": 1.0}, {"method": "revPBE+D3", "program": "our DFT code", "values": {"volume": 12.23, "a": 5.211, "c": 10.811}, "minus_measured": {"volume": 0.29, "a": 0.047, "c": 0.07}, "volume_above_measured_percent": 2.5, "vCPU_hours": 0.032, "longest_run": "Our DFT code, revPBE+D3 relaxation (12 atoms, 75 k-points, 5 steps): 10 s on 4 vCPUs (AMD EPYC)"}, {"method": "rVV10", "program": "VASP 6.6.1", "values": {"volume": 12.16, "a": 5.192, "c": 10.827}, "minus_measured": {"volume": 0.22, "a": 0.028, "c": 0.086}, "volume_above_measured_percent": 1.9}, {"method": "vdW-DF-cx", "program": "VASP 6.6.1", "values": {"volume": 12.05, "a": 5.194, "c": 10.721}, "minus_measured": {"volume": 0.11, "a": 0.03, "c": -0.02}, "volume_above_measured_percent": 1.0}, {"method": "vdW-DF2", "program": "VASP 6.6.1", "values": {"volume": 12.59, "a": 5.25, "c": 10.959}, "minus_measured": {"volume": 0.65, "a": 0.086, "c": 0.218}, "volume_above_measured_percent": 5.5}, {"method": "vdW-DF3-opt2", "program": "VASP 6.6.1", "values": {"volume": 11.96, "a": 5.169, "c": 10.744}, "minus_measured": {"volume": 0.02, "a": 0.005, "c": 0.003}, "volume_above_measured_percent": 0.2}], "meta-GGAs": [{"method": "LAK", "program": "VASP 6.6.1", "values": {"volume": 12.02, "a": 5.168, "c": 10.8}, "minus_measured": {"volume": 0.08, "a": 0.004, "c": 0.059}, "volume_above_measured_percent": 0.7}, {"method": "MS2", "program": "VASP 6.6.1", "values": {"volume": 11.9, "a": 5.157, "c": 10.736}, "minus_measured": {"volume": -0.04, "a": -0.007, "c": -0.005}, "volume_above_measured_percent": -0.3}, {"method": "r²SCAN", "program": "our DFT code", "values": {"volume": 11.89, "a": 5.158, "c": 10.728}, "minus_measured": {"volume": -0.05, "a": -0.006, "c": -0.013}, "volume_above_measured_percent": -0.3, "vCPU_hours": 0.041, "longest_run": "Our DFT code, r²SCAN single point (12 atoms, 75 k-points, spin-polarised): 12 s on 4 vCPUs (AMD EPYC)"}, {"method": "r²SCAN", "program": "VASP 6.6.1", "values": {"volume": 11.9, "a": 5.158, "c": 10.735}, "minus_measured": {"volume": -0.04, "a": -0.006, "c": -0.006}, "volume_above_measured_percent": -0.3}, {"method": "r²SCAN", "program": "ABINIT 10.8.3", "values": {"volume": 11.91, "a": 5.162, "c": 10.727}, "minus_measured": {"volume": -0.03, "a": -0.002, "c": -0.014}, "volume_above_measured_percent": -0.2}, {"method": "r²SCAN+D3", "program": "our DFT code", "values": {"volume": 11.77, "a": 5.136, "c": 10.706}, "minus_measured": {"volume": -0.17, "a": -0.028, "c": -0.035}, "volume_above_measured_percent": -1.4, "vCPU_hours": 0.047, "longest_run": "Our DFT code, r²SCAN+D3 relaxation (12 atoms, 75 k-points, 5 steps): 14 s on 4 vCPUs (AMD EPYC)"}, {"method": "r²SCAN+D4", "program": "our DFT code", "values": {"volume": 11.82, "a": 5.146, "c": 10.715}, "minus_measured": {"volume": -0.12, "a": -0.018, "c": -0.026}, "volume_above_measured_percent": -1.0, "vCPU_hours": 0.052, "longest_run": "Our DFT code, r²SCAN+D4 relaxation (12 atoms, 75 k-points, 5 steps): 19 s on 4 vCPUs (AMD EPYC)"}, {"method": "r²SCAN+rVV10", "program": "our DFT code", "values": {"volume": 11.75, "a": 5.132, "c": 10.703}, "minus_measured": {"volume": -0.19, "a": -0.032, "c": -0.038}, "volume_above_measured_percent": -1.6, "vCPU_hours": 0.11, "longest_run": "Our DFT code, r²SCAN+rVV10 relaxation (12 atoms, 75 k-points, 5 steps): 34 s on 4 vCPUs (AMD EPYC)"}, {"method": "SCAN", "program": "VASP 6.6.1", "values": {"volume": 11.83, "a": 5.149, "c": 10.706}, "minus_measured": {"volume": -0.11, "a": -0.015, "c": -0.035}, "volume_above_measured_percent": -0.9}], "hybrid functionals": [{"method": "B3LYP", "program": "our DFT code", "values": {"volume": 12.19, "a": 5.201, "c": 10.817}, "minus_measured": {"volume": 0.25, "a": 0.037, "c": 0.076}, "volume_above_measured_percent": 2.1, "vCPU_hours": 0.42, "longest_run": "Our DFT code, B3LYP relaxation (12 atoms, 3×3×3 k-mesh, 5 steps): 71 s on 16 vCPUs (AMD EPYC)"}, {"method": "HSE06", "program": "our DFT code", "values": {"volume": 11.99, "a": 5.174, "c": 10.746}, "minus_measured": {"volume": 0.05, "a": 0.01, "c": 0.005}, "volume_above_measured_percent": 0.4, "vCPU_hours": 0.4, "longest_run": "Our DFT code, HSE06 relaxation (12 atoms, 3×3×3 k-mesh, 4 steps): 49 s on 16 vCPUs (AMD EPYC)"}, {"method": "HSE06", "program": "VASP 6.6.1", "values": {"volume": 12.0, "a": 5.178, "c": 10.743}, "minus_measured": {"volume": 0.06, "a": 0.014, "c": 0.002}, "volume_above_measured_percent": 0.6}, {"method": "HSE06+D3", "program": "our DFT code", "values": {"volume": 11.68, "a": 5.124, "c": 10.678}, "minus_measured": {"volume": -0.26, "a": -0.04, "c": -0.063}, "volume_above_measured_percent": -2.1, "vCPU_hours": 0.48, "longest_run": "Our DFT code, HSE06+D3 relaxation (12 atoms, 3×3×3 k-mesh, 4 steps): 57 s on 16 vCPUs (AMD EPYC)"}, {"method": "HSEsol", "program": "our DFT code", "values": {"volume": 11.65, "a": 5.129, "c": 10.628}, "minus_measured": {"volume": -0.29, "a": -0.035, "c": -0.113}, "volume_above_measured_percent": -2.4, "vCPU_hours": 0.47, "longest_run": "Our DFT code, HSEsol relaxation (12 atoms, 3×3×3 k-mesh, 5 steps): 64 s on 16 vCPUs (AMD EPYC)"}, {"method": "PBE0", "program": "our DFT code", "values": {"volume": 11.98, "a": 5.173, "c": 10.744}, "minus_measured": {"volume": 0.04, "a": 0.009, "c": 0.003}, "volume_above_measured_percent": 0.4, "vCPU_hours": 0.42, "longest_run": "Our DFT code, PBE0 relaxation (12 atoms, 3×3×3 k-mesh, 4 steps): 57 s on 16 vCPUs (AMD EPYC)"}, {"method": "r²SCAN0", "program": "our DFT code", "values": {"volume": 11.73, "a": 5.135, "c": 10.682}, "minus_measured": {"volume": -0.21, "a": -0.029, "c": -0.059}, "volume_above_measured_percent": -1.7, "vCPU_hours": 0.25, "longest_run": "Our DFT code, r²SCAN0 relaxation (12 atoms, 3×3×3 k-mesh, 4 steps): 22 s on 16 vCPUs (AMD EPYC)"}, {"method": "r²SCANh", "program": "our DFT code", "values": {"volume": 11.83, "a": 5.148, "c": 10.71}, "minus_measured": {"volume": -0.11, "a": -0.016, "c": -0.031}, "volume_above_measured_percent": -0.9, "vCPU_hours": 0.23, "longest_run": "Our DFT code, r²SCANh relaxation (12 atoms, 3×3×3 k-mesh, 4 steps): 21 s on 16 vCPUs (AMD EPYC)"}]}, "without_a_value": [{"methods": ["AM05 in VASP"], "why": "Our set-up doesn't run it."}, {"methods": ["optB88-vdW in VASP"], "why": "Our set-up doesn't run it."}, {"methods": ["revTPSS in VASP"], "why": "Our set-up doesn't run it."}, {"methods": ["r²SCAN-L in VASP"], "why": "Our set-up doesn't run it."}, {"methods": ["OFR2 in VASP"], "why": "Our set-up doesn't run it."}]}